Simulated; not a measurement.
{"formula": "GdAg2", "space_group": "I4/mmm", "property": "cell", "units": {"volume": "Å³ per atom", "a": "Å", "c": "Å"}, "notes": ["The measured volume is a single paper's, mostly at room temperature, and other papers' can differ from it by 1 or 2%.", "A calculated cell leaves out zero-point and thermal expansion, unless its method names them.", "The starting structure is a measured one from the Crystallography Open Database, with 3 atoms in the primitive cell.", "Each ground state has the lowest of a few collinear magnetic orders, which needn't be the real crystal's.", "A method without structure_from relaxed the crystal itself. Its time sums all of its runs on this crystal, with any search of magnetic orders. A method with structure_from starts from that ground state, whose runs its time leaves out, and so does one with relaxed_again_from, which then relaxes the crystal by its own method. Runs on elements and free atoms, which many crystals share, are mostly left out too. Machines differ, so like runs' times can differ severalfold. K-points are counted before symmetry."], "measured": [{"quantity": "volume", "value": 21.84, "conditions": "at an unlisted temperature", "source": "Gignoux et al., Journal of Magnetism and Magnetic Materials, 1991; COD 1509804"}, {"quantity": "a", "value": 3.743, "conditions": "at an unlisted temperature", "source": "Gignoux et al., Journal of Magnetism and Magnetic Materials, 1991; COD 1509804"}, {"quantity": "c", "value": 9.352, "conditions": "at an unlisted temperature", "source": "Gignoux et al., Journal of Magnetism and Magnetic Materials, 1991; COD 1509804"}], "calculated": {"learned potentials": [{"method": "MACE-MPA-0 (a learned potential that was trained on PBE), at its own relaxed structure and not DFT's", "program": "UPET 0.3.1; MACE 0.3.16; ASE 3.30", "calculation": "a look by learned potentials", "values": {"volume": 22.23}, "minus_measured": {"volume": 0.39}, "vCPU_hours": 0.27, "longest_run": "The learned potentials MACE-MPA-0, PET-OMat and PET-OMATPES, relaxation in each (18 atoms): 26 s on 4 vCPUs (Intel Xeon)", "time_is_shared_with": ["PET-OMATPES", "PET-OMat"]}, {"method": "PET-OMat (a learned potential that was trained on PBE), at its own relaxed structure and not DFT's", "program": "UPET 0.3.1; MACE 0.3.16; ASE 3.30", "calculation": "a look by learned potentials", "values": {"volume": 22.34}, "minus_measured": {"volume": 0.5}, "vCPU_hours": 0.27, "longest_run": "The learned potentials MACE-MPA-0, PET-OMat and PET-OMATPES, relaxation in each (18 atoms): 26 s on 4 vCPUs (Intel Xeon)", "time_is_shared_with": ["PET-OMATPES", "MACE-MPA-0"]}, {"method": "PET-OMATPES (a learned potential that was trained on r²SCAN), at its own relaxed structure and not DFT's", "program": "UPET 0.3.1; MACE 0.3.16; ASE 3.30", "calculation": "a look by learned potentials", "values": {"volume": 21.77}, "minus_measured": {"volume": -0.07}, "vCPU_hours": 0.27, "longest_run": "The learned potentials MACE-MPA-0, PET-OMat and PET-OMATPES, relaxation in each (18 atoms): 26 s on 4 vCPUs (Intel Xeon)", "time_is_shared_with": ["PET-OMat", "MACE-MPA-0"]}], "the local density approximation": [{"method": "LDA", "program": "our DFT code", "values": {"volume": 20.17, "a": 3.646, "c": 9.108}, "minus_measured": {"volume": -1.67, "a": -0.097, "c": -0.244}, "volume_above_measured_percent": -7.6, "magnetic_order": "antiferromagnetic", "vCPU_hours": 0.35, "longest_run": "Our DFT code, LDA single point (6 atoms, 1,944 k-points, spin-polarised): 20 s on 16 vCPUs (Intel Xeon)"}], "GGAs": [{"method": "AM05", "program": "VASP 6.6.1", "values": {"volume": 21.1, "a": 3.696, "c": 9.264}, "minus_measured": {"volume": -0.74, "a": -0.047, "c": -0.088}, "volume_above_measured_percent": -3.4, "magnetic_order": "antiferromagnetic"}, {"method": "BLYP", "program": "our DFT code", "values": {"volume": 23.94, "a": 3.898, "c": 9.457}, "minus_measured": {"volume": 2.1, "a": 0.155, "c": 0.105}, "volume_above_measured_percent": 9.6, "magnetic_order": "antiferromagnetic", "vCPU_hours": 0.39, "longest_run": "Our DFT code, BLYP single point (6 atoms, 1,728 k-points, spin-polarised): 45 s on 16 vCPUs (Intel Xeon)"}, {"method": "PBE", "program": "VASP 6.6.1", "values": {"volume": 22.38, "a": 3.781, "c": 9.396}, "minus_measured": {"volume": 0.54, "a": 0.038, "c": 0.044}, "volume_above_measured_percent": 2.5, "magnetic_order": "antiferromagnetic"}, {"method": "PBE", "program": "our DFT code", "values": {"volume": 22.37, "a": 3.781, "c": 9.39}, "minus_measured": {"volume": 0.53, "a": 0.038, "c": 0.038}, "volume_above_measured_percent": 2.4, "magnetic_order": "antiferromagnetic", "vCPU_hours": 0.67, "longest_run": "Our DFT code, PBE single point with band energies (6 atoms, 1,600 k-points, bands at 274 k-points, spin-polarised): 79 s on 16 vCPUs (Intel Xeon)"}, {"method": "PBEsol", "program": "our DFT code", "values": {"volume": 20.99, "a": 3.694, "c": 9.229}, "minus_measured": {"volume": -0.85, "a": -0.049, "c": -0.123}, "volume_above_measured_percent": -3.9, "magnetic_order": "antiferromagnetic", "vCPU_hours": 0.33, "longest_run": "Our DFT code, PBEsol single point with band energies (6 atoms, 1,944 k-points, bands at 312 k-points, spin-polarised): 32 s on 16 vCPUs (AMD EPYC)"}, {"method": "PBEsol", "program": "VASP 6.6.1", "values": {"volume": 21.01, "a": 3.697, "c": 9.225}, "minus_measured": {"volume": -0.83, "a": -0.046, "c": -0.127}, "volume_above_measured_percent": -3.8, "magnetic_order": "antiferromagnetic"}, {"method": "revPBE", "program": "our DFT code", "values": {"volume": 23.07, "a": 3.816, "c": 9.506}, "minus_measured": {"volume": 1.23, "a": 0.073, "c": 0.154}, "volume_above_measured_percent": 5.6, "magnetic_order": "antiferromagnetic", "vCPU_hours": 0.32, "longest_run": "Our DFT code, revPBE single point with band energies (6 atoms, 1,600 k-points, bands at 266 k-points, spin-polarised): 28 s on 16 vCPUs (Intel Xeon)"}, {"method": "RPBE", "program": "our DFT code", "values": {"volume": 23.35, "a": 3.837, "c": 9.513}, "minus_measured": {"volume": 1.51, "a": 0.094, "c": 0.161}, "volume_above_measured_percent": 6.9, "magnetic_order": "antiferromagnetic", "vCPU_hours": 0.31, "longest_run": "Our DFT code, RPBE single point with band energies (6 atoms, 1,600 k-points, bands at 266 k-points, spin-polarised): 15 s on 16 vCPUs (AMD EPYC)"}], "GGAs with dispersion forces": [{"method": "BEEF-vdW", "program": "VASP 6.6.1", "values": {"volume": 23.26, "a": 3.827, "c": 9.529}, "minus_measured": {"volume": 1.42, "a": 0.084, "c": 0.177}, "volume_above_measured_percent": 6.5, "magnetic_order": "antiferromagnetic"}, {"method": "optB86b-vdW", "program": "VASP 6.6.1", "values": {"volume": 21.56, "a": 3.731, "c": 9.294}, "minus_measured": {"volume": -0.28, "a": -0.012, "c": -0.058}, "volume_above_measured_percent": -1.3, "magnetic_order": "antiferromagnetic"}, {"method": "optB88-vdW", "program": "VASP 6.6.1", "values": {"volume": 22.11, "a": 3.772, "c": 9.324}, "minus_measured": {"volume": 0.27, "a": 0.029, "c": -0.028}, "volume_above_measured_percent": 1.3, "magnetic_order": "antiferromagnetic"}, {"method": "PBE+D3", "program": "our DFT code", "values": {"volume": 21.19, "a": 3.701, "c": 9.281}, "minus_measured": {"volume": -0.65, "a": -0.042, "c": -0.071}, "volume_above_measured_percent": -3.0, "magnetic_order": "antiferromagnetic", "vCPU_hours": 0.51, "longest_run": "Our DFT code, PBE+D3 relaxation (6 atoms, 1,944 k-points, spin-polarised, 4 steps): 70 s on 16 vCPUs (Intel Xeon)"}, {"method": "rev-vdW-DF2", "program": "VASP 6.6.1", "values": {"volume": 21.69, "a": 3.744, "c": 9.284}, "minus_measured": {"volume": -0.15, "a": 0.001, "c": -0.068}, "volume_above_measured_percent": -0.7, "magnetic_order": "antiferromagnetic"}, {"method": "revPBE+D3", "program": "our DFT code", "values": {"volume": 20.8, "a": 3.67, "c": 9.265}, "minus_measured": {"volume": -1.04, "a": -0.073, "c": -0.087}, "volume_above_measured_percent": -4.8, "magnetic_order": "antiferromagnetic", "vCPU_hours": 0.3, "longest_run": "Our DFT code, revPBE+D3 single point (12 atoms, 128 k-points, spin-polarised, light settings): 21 s on 4 vCPUs (AMD EPYC)"}, {"method": "rVV10", "program": "VASP 6.6.1", "values": {"volume": 22.61, "a": 3.794, "c": 9.425}, "minus_measured": {"volume": 0.77, "a": 0.051, "c": 0.073}, "volume_above_measured_percent": 3.5, "magnetic_order": "antiferromagnetic"}, {"method": "vdW-DF-cx", "program": "VASP 6.6.1", "values": {"volume": 21.17, "a": 3.706, "c": 9.25}, "minus_measured": {"volume": -0.67, "a": -0.037, "c": -0.102}, "volume_above_measured_percent": -3.1, "magnetic_order": "antiferromagnetic"}, {"method": "vdW-DF2", "program": "VASP 6.6.1", "values": {"volume": 24.84, "a": 3.946, "c": 9.572}, "minus_measured": {"volume": 3.0, "a": 0.203, "c": 0.22}, "volume_above_measured_percent": 13.8, "magnetic_order": "antiferromagnetic"}, {"method": "vdW-DF3-opt2", "program": "VASP 6.6.1", "values": {"volume": 21.57, "a": 3.734, "c": 9.279}, "minus_measured": {"volume": -0.27, "a": -0.009, "c": -0.073}, "volume_above_measured_percent": -1.2, "magnetic_order": "antiferromagnetic"}], "meta-GGAs": [{"method": "LAK", "program": "VASP 6.6.1", "values": {"volume": 23.66, "a": 3.831, "c": 9.672}, "minus_measured": {"volume": 1.82, "a": 0.088, "c": 0.32}, "volume_above_measured_percent": 8.3, "magnetic_order": "antiferromagnetic"}, {"method": "r²SCAN", "program": "our DFT code", "values": {"volume": 21.76, "a": 3.747, "c": 9.299}, "minus_measured": {"volume": -0.08, "a": 0.004, "c": -0.053}, "volume_above_measured_percent": -0.4, "magnetic_order": "antiferromagnetic", "vCPU_hours": 0.34, "longest_run": "Our DFT code, r²SCAN relaxation (3 atoms, 3,888 k-points, spin-polarised, 4 steps): 20 s on 16 vCPUs (Intel Xeon)"}, {"method": "r²SCAN", "program": "VASP 6.6.1", "values": {"volume": 21.75, "a": 3.743, "c": 9.313}, "minus_measured": {"volume": -0.09, "a": 0.0, "c": -0.039}, "volume_above_measured_percent": -0.4, "magnetic_order": "antiferromagnetic"}, {"method": "r²SCAN", "program": "ABINIT 10.8.3", "values": {"volume": 21.83, "a": 3.744, "c": 9.342}, "minus_measured": {"volume": -0.01, "a": 0.001, "c": -0.01}, "volume_above_measured_percent": 0.0, "magnetic_order": "antiferromagnetic"}, {"method": "r²SCAN+D3", "program": "our DFT code", "values": {"volume": 21.23, "a": 3.71, "c": 9.254}, "minus_measured": {"volume": -0.61, "a": -0.033, "c": -0.098}, "volume_above_measured_percent": -2.8, "magnetic_order": "antiferromagnetic", "vCPU_hours": 0.48, "longest_run": "Our DFT code, r²SCAN+D3 single point (12 atoms, 128 k-points, spin-polarised, light settings): 37 s on 4 vCPUs (AMD EPYC)"}, {"method": "r²SCAN+D4", "program": "our DFT code", "values": {"volume": 21.47, "a": 3.727, "c": 9.274}, "minus_measured": {"volume": -0.37, "a": -0.016, "c": -0.078}, "volume_above_measured_percent": -1.7, "magnetic_order": "antiferromagnetic", "vCPU_hours": 0.37, "longest_run": "Our DFT code, r²SCAN+D4 single point (6 atoms, 1,944 k-points, spin-polarised): 19 s on 16 vCPUs (Intel Xeon)"}, {"method": "r²SCAN+rVV10", "program": "our DFT code", "values": {"volume": 21.33, "a": 3.717, "c": 9.263}, "minus_measured": {"volume": -0.51, "a": -0.026, "c": -0.089}, "volume_above_measured_percent": -2.3, "magnetic_order": "antiferromagnetic", "vCPU_hours": 0.5, "longest_run": "Our DFT code, r²SCAN+rVV10 single point with band energies (6 atoms, 1,944 k-points, bands at 268 k-points, spin-polarised): 34 s on 16 vCPUs (Intel Xeon)"}], "hybrid functionals": [{"method": "B3LYP", "program": "our DFT code", "values": {"volume": 23.29, "a": 3.864, "c": 9.357}, "minus_measured": {"volume": 1.45, "a": 0.121, "c": 0.005}, "volume_above_measured_percent": 6.7, "magnetic_order": "antiferromagnetic, undecided", "vCPU_hours": 259, "longest_run": "Our DFT code, B3LYP relaxation (3 atoms, 512 k-points, spin-polarised, 8 steps): 11 h on 16 vCPUs (AMD EPYC)"}, {"method": "HSE06", "program": "our DFT code", "values": {"volume": 22.25, "a": 3.78, "c": 9.339}, "minus_measured": {"volume": 0.41, "a": 0.037, "c": -0.013}, "volume_above_measured_percent": 1.9, "magnetic_order": "antiferromagnetic, undecided", "vCPU_hours": 173, "longest_run": "Our DFT code, HSE06 relaxation (3 atoms, 512 k-points, spin-polarised, 5 steps): 7.2 h on 16 vCPUs (Intel Xeon)"}, {"method": "HSE06+D3", "program": "our DFT code", "values": {"volume": 20.68, "a": 3.68, "c": 9.164}, "minus_measured": {"volume": -1.16, "a": -0.063, "c": -0.188}, "volume_above_measured_percent": -5.3, "magnetic_order": "antiferromagnetic, undecided", "vCPU_hours": 144, "longest_run": "Our DFT code, HSE06+D3 relaxation (3 atoms, 512 k-points, spin-polarised, 5 steps): 5.6 h on 16 vCPUs (AMD EPYC)"}, {"method": "HSEsol", "program": "our DFT code", "values": {"volume": 21.32, "a": 3.727, "c": 9.21}, "minus_measured": {"volume": -0.52, "a": -0.016, "c": -0.142}, "volume_above_measured_percent": -2.4, "magnetic_order": "antiferromagnetic, undecided", "vCPU_hours": 115, "longest_run": "Our DFT code, HSEsol relaxation (3 atoms, 512 k-points, spin-polarised, 4 steps): 3.8 h on 16 vCPUs (AMD EPYC)"}, {"method": "PBE0", "program": "our DFT code", "values": {"volume": 22.2, "a": 3.778, "c": 9.331}, "minus_measured": {"volume": 0.36, "a": 0.035, "c": -0.021}, "volume_above_measured_percent": 1.7, "magnetic_order": "antiferromagnetic, undecided", "vCPU_hours": 131, "longest_run": "Our DFT code, PBE0 relaxation (3 atoms, 512 k-points, spin-polarised, 4 steps): 3.1 h on 16 vCPUs (Intel Xeon)"}, {"method": "r²SCAN0", "program": "our DFT code", "values": {"volume": 21.91, "a": 3.763, "c": 9.283}, "minus_measured": {"volume": 0.07, "a": 0.02, "c": -0.069}, "volume_above_measured_percent": 0.3, "magnetic_order": "antiferromagnetic, undecided", "vCPU_hours": 159, "longest_run": "Our DFT code, r²SCAN0 relaxation (3 atoms, 512 k-points, spin-polarised, 4 steps): 4.9 h on 16 vCPUs (AMD EPYC)"}, {"method": "r²SCANh", "program": "our DFT code", "values": {"volume": 21.81, "a": 3.758, "c": 9.267}, "minus_measured": {"volume": -0.03, "a": 0.015, "c": -0.085}, "volume_above_measured_percent": -0.1, "magnetic_order": "antiferromagnetic, undecided", "vCPU_hours": 105, "longest_run": "Our DFT code, r²SCANh relaxation (3 atoms, 512 k-points, spin-polarised, 4 steps): 2.9 h on 16 vCPUs (AMD EPYC)"}]}, "without_a_value": [{"methods": ["SCAN in VASP"], "why": "Our set-up doesn't run it."}, {"methods": ["revTPSS in VASP"], "why": "Our set-up doesn't run it."}, {"methods": ["MS2 in VASP"], "why": "Our set-up doesn't run it."}, {"methods": ["r²SCAN-L in VASP"], "why": "Our set-up doesn't run it."}, {"methods": ["OFR2 in VASP"], "why": "Our set-up doesn't run it."}]}